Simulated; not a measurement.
{"formula": "CdGeAs2", "space_group": "I-42d", "property": "permittivity and refractive index", "units": {}, "notes": ["An index that is measured with visible or near-infrared light lies above its long-wavelength limit, and the more so the nearer the light is to the gap.", "The starting structure is a calculated one from the Materials Project, with 8 atoms in the primitive cell.", "A method without structure_from relaxed the crystal itself. Its time sums all of its runs on this crystal, with any search of magnetic orders. A method with structure_from starts from that ground state, whose runs its time leaves out, and so does one with relaxed_again_from, which then relaxes the crystal by its own method. Runs on elements and free atoms, which many crystals share, are mostly left out too. Machines differ, so like runs' times can differ severalfold. K-points are counted before symmetry."], "measured": [{"quantity": "refractive index along c", "value": 3.59, "conditions": "for light of 11 μm polarised along c, by refraction through a prism", "source": "quoted by Durvasula and Murarka, GACIAC HB-84-01, 1984"}, {"quantity": "refractive index in the basal plane", "value": 3.503, "conditions": "for light of 11 μm polarised in the basal plane, by refraction through a prism", "source": "quoted by Durvasula and Murarka, GACIAC HB-84-01, 1984"}], "calculated": {"meta-GGAs": [{"method": "r²SCAN+rVV10 with independent particles and r²SCAN+rVV10's gap, at long wavelengths", "program": "dft", "structure_from": "r²SCAN+rVV10", "calculation": "an absorption spectrum", "qualified_as": {"refractive index": "a mean over directions"}, "values": {"refractive index": 3.9}, "vCPU_hours": 1.0, "longest_run": "r²SCAN+rVV10 single point with independent-particle optics (8 atoms, 200 k-points, 37 empty bands): 14 min on 4 vCPUs (Intel Xeon)"}], "hybrid functionals": [{"method": "r²SCAN+rVV10 with independent particles and HSE06's gap, at long wavelengths", "program": "dft", "structure_from": "r²SCAN+rVV10", "calculation": "an absorption spectrum", "qualified_as": {"refractive index": "a mean over directions"}, "values": {"refractive index": 3.64}, "vCPU_hours": 1.4, "longest_run": "r²SCAN+rVV10 single point with independent-particle optics (8 atoms, 200 k-points, 37 empty bands): 14 min on 4 vCPUs (AMD EPYC)"}], "GW and the Bethe–Salpeter equation": [{"method": "r²SCAN+rVV10 with independent particles and G₀W₀'s gap, at long wavelengths", "program": "dft", "structure_from": "r²SCAN+rVV10", "calculation": "an absorption spectrum", "qualified_as": {"refractive index": "a mean over directions"}, "notes": ["A shift to G₀W₀'s gap, with no excitons to draw the absorption back down, tends to make the index and its dispersion too low, most where the gap is wide."], "values": {"refractive index": 3.7}, "vCPU_hours": 5.1, "longest_run": "G₀W₀@r²SCAN quasiparticle energies with their ground state (8 atoms, 4 k-points, 1,963 bands, 260 eV screening cutoff): 13 min on 4 vCPUs (AMD EPYC)"}]}, "without_a_value": [{"methods": ["the dielectric response, on r²SCAN+rVV10"], "why": "It ran, and gave no value of this that we count. Its report says: This tool's values are printed only as calculated, and are too unsure to count as results. In r²SCAN+rVV10 the least direct gap is only 0.16 eV, under our limit of 0.3 eV, below which the response to a field may not be converged."}, {"methods": ["a repeat of the dielectric response, on r²SCAN+rVV10", "an absorption spectrum with spin–orbit coupling"], "why": "It ran, and gave no value of this that we count."}, {"methods": ["the dielectric response, on HSE06", "the dielectric response, on HSE06+D3", "the dielectric response, on HSEsol", "the dielectric response, on PBE0", "the dielectric response, on r²SCANh", "the electrons' response (functional: hse06)"], "why": "It ran, and gave no value of this that we count. Its report says: This tool's values are printed only as calculated, and are too unsure to count as results. The response to a field didn't converge with the k-points of our usual mesh, and no finer one was run."}, {"methods": ["the dielectric response, on B3LYP"], "why": "Our set-up doesn't run it: A permittivity needs an insulator, and this crystal has no gap, or almost none. That goes by its ground state in B3LYP, whose gap is unsettled, and not by the real crystal."}, {"methods": ["the dielectric response, on r²SCAN0"], "why": "It ran, and gave no value of this that we count. Its report says: This tool's values are printed only as calculated, and are too unsure to count as results. The response to a field didn't converge with the k-points of our usual mesh, nor with those of a finer one."}, {"methods": ["the dielectric response, on LDA"], "why": "Our set-up doesn't run it: A permittivity needs an insulator, and this crystal has no gap, or almost none. That goes by its ground state in LDA, and not by the real crystal."}, {"methods": ["the dielectric response, on PBEsol"], "why": "Our set-up doesn't run it: A permittivity needs an insulator, and this crystal has no gap, or almost none. That goes by its ground state in PBEsol, and not by the real crystal."}, {"methods": ["the dielectric response, on RPBE"], "why": "Our set-up doesn't run it: A permittivity needs an insulator, and this crystal has no gap, or almost none. That goes by its ground state in RPBE, and not by the real crystal."}, {"methods": ["the dielectric response, on revPBE"], "why": "Our set-up doesn't run it: A permittivity needs an insulator, and this crystal has no gap, or almost none. That goes by its ground state in revPBE, and not by the real crystal."}, {"methods": ["the dielectric response, on BLYP"], "why": "Our set-up doesn't run it: A permittivity needs an insulator, and this crystal has no gap, or almost none. That goes by its ground state in BLYP, and not by the real crystal."}, {"methods": ["the dielectric response, on revPBE+D3"], "why": "Our set-up doesn't run it: A permittivity needs an insulator, and this crystal has no gap, or almost none. That goes by its ground state in revPBE+D3, and not by the real crystal."}, {"methods": ["the dielectric response, on r²SCAN"], "why": "It ran, and gave no value of this that we count. Its report says: This tool's values are printed only as calculated, and are too unsure to count as results. In r²SCAN the least direct gap is only 0.10 eV, which is under the limit that we set for relying on the response to a field."}, {"methods": ["the dielectric response, on r²SCAN+D3"], "why": "It ran, and gave no value of this that we count. Its report says: This tool's values are printed only as calculated, and are too unsure to count as results. In r²SCAN+D3 the least direct gap is only 0.19 eV, which is under the limit that we set for relying on the response to a field."}, {"methods": ["the dielectric response, on r²SCAN+D4"], "why": "It ran, and gave no value of this that we count. Its report says: This tool's values are printed only as calculated, and are too unsure to count as results. In r²SCAN+D4 the least direct gap is only 0.17 eV, which is under the limit that we set for relying on the response to a field."}, {"methods": ["the dielectric response, on PBE"], "why": "Our set-up doesn't run it: A permittivity needs an insulator, and this crystal has no gap, or almost none. That goes by its ground state in PBE, and not by the real crystal."}, {"methods": ["the dielectric response, on PBE+D3"], "why": "Our set-up doesn't run it: A permittivity needs an insulator, and this crystal has no gap, or almost none. That goes by its ground state in PBE+D3, and not by the real crystal."}, {"methods": ["the electrons' response (functional: pbesol)"], "why": "It gave no result. It stopped with an error."}, {"methods": ["the electrons' response (functional: r2scan)"], "why": "It ran, and gave no value of this that we count. Its report says: This tool's values are printed only as calculated, and are too unsure to count as results. The response to a field didn't converge with the k-points."}]}